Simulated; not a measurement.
{"formula": "HoRh2", "space_group": "Fd-3m", "property": "cell", "units": {"volume": "Å³ per atom", "a": "Å"}, "notes": ["The measured volume is a single paper's, mostly at room temperature, and other papers' can differ from it by 1 or 2%.", "A calculated cell leaves out zero-point and thermal expansion, unless its method names them.", "The starting structure is a measured one from the Crystallography Open Database, with 6 atoms in the primitive cell.", "Our PAW files hold the 4f electrons of Ho in the core, as those of a trivalent ion, so its 4f moments and levels are left out unless a method treats that shell by name.", "A method without structure_from relaxed the crystal itself. Its time sums all of its runs on this crystal, with any search of magnetic orders. A method with structure_from starts from that ground state, whose runs its time leaves out, and so does one with relaxed_again_from, which then relaxes the crystal by its own method. Runs on elements and free atoms, which many crystals share, are mostly left out too. Machines differ, so like runs' times can differ severalfold. K-points are counted before symmetry."], "measured": [{"quantity": "volume", "value": 17.06, "conditions": "at an unlisted temperature", "source": "Loebich and Raub, Journal of the Less-Common Metals 46, 1, 1976; COD 1522391"}, {"quantity": "a", "value": 7.425, "conditions": "at an unlisted temperature", "source": "Loebich and Raub, Journal of the Less-Common Metals 46, 1, 1976; COD 1522391"}], "calculated": {"learned potentials": [{"method": "MACE-MPA-0 (a learned potential that was trained on PBE), at its own relaxed structure and not DFT's", "program": "UPET 0.3.1; MACE 0.3.16; ASE 3.30", "calculation": "a look by learned potentials", "values": {"volume": 18.05}, "minus_measured": {"volume": 0.99}, "vCPU_hours": 0.1, "longest_run": "The learned potentials MACE-MPA-0, PET-MAD, PET-OMat and PET-OMATPES, relaxation in each (1 atom): 22 s on 4 vCPUs (AMD EPYC)", "time_is_shared_with": ["PET-OMat"]}, {"method": "PET-OMat (a learned potential that was trained on PBE), at its own relaxed structure and not DFT's", "program": "UPET 0.3.1; MACE 0.3.16; ASE 3.30", "calculation": "a look by learned potentials", "values": {"volume": 17.71}, "minus_measured": {"volume": 0.65}, "vCPU_hours": 0.1, "longest_run": "The learned potentials MACE-MPA-0, PET-MAD, PET-OMat and PET-OMATPES, relaxation in each (1 atom): 22 s on 4 vCPUs (AMD EPYC)", "time_is_shared_with": ["MACE-MPA-0"]}], "the local density approximation": [{"method": "LDA", "program": "our DFT code", "values": {"volume": 16.52, "a": 7.346}, "minus_measured": {"volume": -0.54, "a": -0.079}, "volume_above_measured_percent": -3.1, "vCPU_hours": 0.057, "longest_run": "Our DFT code, LDA relaxation (6 atoms, 7×7×7 k-mesh, 5 steps): 15 s on 4 vCPUs (Intel Xeon)"}], "GGAs": [{"method": "AM05", "program": "VASP 6.6.1", "values": {"volume": 16.92, "a": 7.406}, "minus_measured": {"volume": -0.14, "a": -0.019}, "volume_above_measured_percent": -0.8}, {"method": "BLYP", "program": "our DFT code", "values": {"volume": 18.55, "a": 7.635}, "minus_measured": {"volume": 1.49, "a": 0.21}, "volume_above_measured_percent": 8.7, "vCPU_hours": 0.051, "longest_run": "Our DFT code, BLYP relaxation (6 atoms, 7×7×7 k-mesh, 5 steps): 14 s on 4 vCPUs (Intel Xeon)"}, {"method": "PBE", "program": "VASP 6.6.1", "values": {"volume": 17.72, "a": 7.52}, "minus_measured": {"volume": 0.66, "a": 0.095}, "volume_above_measured_percent": 3.9}, {"method": "PBE", "program": "our DFT code", "values": {"volume": 17.72, "a": 7.52}, "minus_measured": {"volume": 0.66, "a": 0.095}, "volume_above_measured_percent": 3.9, "vCPU_hours": 0.06, "longest_run": "Our DFT code, PBE relaxation (6 atoms, 7×7×7 k-mesh, 5 steps): 12 s on 4 vCPUs (Intel Xeon)"}, {"method": "PBEsol", "program": "our DFT code", "values": {"volume": 16.97, "a": 7.413}, "minus_measured": {"volume": -0.09, "a": -0.012}, "volume_above_measured_percent": -0.5, "vCPU_hours": 0.053, "longest_run": "Our DFT code, PBEsol relaxation (6 atoms, 7×7×7 k-mesh, 5 steps): 13 s on 4 vCPUs (Intel Xeon)"}, {"method": "PBEsol", "program": "VASP 6.6.1", "values": {"volume": 16.97, "a": 7.412}, "minus_measured": {"volume": -0.09, "a": -0.013}, "volume_above_measured_percent": -0.5}, {"method": "revPBE", "program": "our DFT code", "values": {"volume": 18.02, "a": 7.562}, "minus_measured": {"volume": 0.96, "a": 0.137}, "volume_above_measured_percent": 5.6, "vCPU_hours": 0.056, "longest_run": "Our DFT code, revPBE relaxation (6 atoms, 7×7×7 k-mesh, 5 steps): 15 s on 4 vCPUs (Intel Xeon)"}, {"method": "RPBE", "program": "our DFT code", "values": {"volume": 18.14, "a": 7.579}, "minus_measured": {"volume": 1.08, "a": 0.154}, "volume_above_measured_percent": 6.3, "vCPU_hours": 0.059, "longest_run": "Our DFT code, RPBE relaxation (6 atoms, 7×7×7 k-mesh, 5 steps): 15 s on 4 vCPUs (Intel Xeon)"}], "GGAs with dispersion forces": [{"method": "BEEF-vdW", "program": "VASP 6.6.1", "values": {"volume": 17.95, "a": 7.553}, "minus_measured": {"volume": 0.89, "a": 0.128}, "volume_above_measured_percent": 5.3}, {"method": "optB86b-vdW", "program": "VASP 6.6.1", "values": {"volume": 17.28, "a": 7.457}, "minus_measured": {"volume": 0.22, "a": 0.032}, "volume_above_measured_percent": 1.3}, {"method": "optB88-vdW", "program": "VASP 6.6.1", "values": {"volume": 17.59, "a": 7.502}, "minus_measured": {"volume": 0.53, "a": 0.077}, "volume_above_measured_percent": 3.2}, {"method": "PBE+D3", "program": "our DFT code", "values": {"volume": 17.16, "a": 7.44}, "minus_measured": {"volume": 0.1, "a": 0.015}, "volume_above_measured_percent": 0.6, "vCPU_hours": 0.054, "longest_run": "Our DFT code, PBE+D3 relaxation (6 atoms, 7×7×7 k-mesh, 5 steps): 13 s on 4 vCPUs (Intel Xeon)"}, {"method": "rev-vdW-DF2", "program": "VASP 6.6.1", "values": {"volume": 17.32, "a": 7.464}, "minus_measured": {"volume": 0.26, "a": 0.039}, "volume_above_measured_percent": 1.6}, {"method": "revPBE+D3", "program": "our DFT code", "values": {"volume": 16.97, "a": 7.413}, "minus_measured": {"volume": -0.09, "a": -0.012}, "volume_above_measured_percent": -0.5, "vCPU_hours": 0.056, "longest_run": "Our DFT code, revPBE+D3 relaxation (6 atoms, 7×7×7 k-mesh, 5 steps): 16 s on 4 vCPUs (Intel Xeon)"}, {"method": "rVV10", "program": "VASP 6.6.1", "values": {"volume": 18.14, "a": 7.579}, "minus_measured": {"volume": 1.08, "a": 0.154}, "volume_above_measured_percent": 6.4}, {"method": "vdW-DF-cx", "program": "VASP 6.6.1", "values": {"volume": 17.04, "a": 7.423}, "minus_measured": {"volume": -0.02, "a": -0.002}, "volume_above_measured_percent": -0.1}, {"method": "vdW-DF2", "program": "VASP 6.6.1", "values": {"volume": 19.11, "a": 7.712}, "minus_measured": {"volume": 2.05, "a": 0.287}, "volume_above_measured_percent": 12.0}, {"method": "vdW-DF3-opt2", "program": "VASP 6.6.1", "values": {"volume": 17.26, "a": 7.454}, "minus_measured": {"volume": 0.2, "a": 0.029}, "volume_above_measured_percent": 1.2}], "meta-GGAs": [{"method": "LAK", "program": "VASP 6.6.1", "values": {"volume": 18.19, "a": 7.586}, "minus_measured": {"volume": 1.13, "a": 0.161}, "volume_above_measured_percent": 6.6}, {"method": "MS2", "program": "VASP 6.6.1", "values": {"volume": 17.05, "a": 7.424}, "minus_measured": {"volume": -0.01, "a": -0.001}, "volume_above_measured_percent": 0.0}, {"method": "OFR2", "program": "VASP 6.6.1", "values": {"volume": 17.07, "a": 7.426}, "minus_measured": {"volume": 0.01, "a": 0.001}, "volume_above_measured_percent": 0.1}, {"method": "revTPSS", "program": "VASP 6.6.1", "values": {"volume": 17.07, "a": 7.427}, "minus_measured": {"volume": 0.01, "a": 0.002}, "volume_above_measured_percent": 0.1}, {"method": "r²SCAN", "program": "our DFT code", "values": {"volume": 17.3, "a": 7.461}, "minus_measured": {"volume": 0.24, "a": 0.036}, "volume_above_measured_percent": 1.4, "vCPU_hours": 0.041, "longest_run": "Our DFT code, r²SCAN relaxation (6 atoms, 7×7×7 k-mesh, 4 steps): 8 s on 4 vCPUs (AMD EPYC)"}, {"method": "r²SCAN", "program": "VASP 6.6.1", "values": {"volume": 17.33, "a": 7.464}, "minus_measured": {"volume": 0.27, "a": 0.039}, "volume_above_measured_percent": 1.6}, {"method": "r²SCAN+D3", "program": "our DFT code", "values": {"volume": 17.06, "a": 7.425}, "minus_measured": {"volume": 0.0, "a": 0.0}, "volume_above_measured_percent": 0.0, "vCPU_hours": 0.064, "longest_run": "Our DFT code, r²SCAN+D3 single point with band energies (6 atoms, 432 k-points, bands at 83 k-points): 12 s on 4 vCPUs (Intel Xeon)"}, {"method": "r²SCAN+D4", "program": "our DFT code", "values": {"volume": 17.14, "a": 7.438}, "minus_measured": {"volume": 0.08, "a": 0.013}, "volume_above_measured_percent": 0.5, "vCPU_hours": 0.06, "longest_run": "Our DFT code, r²SCAN+D4 single point with band energies (6 atoms, 432 k-points, bands at 83 k-points): 12 s on 4 vCPUs (Intel Xeon)"}, {"method": "r²SCAN+rVV10", "program": "our DFT code", "values": {"volume": 17.1, "a": 7.431}, "minus_measured": {"volume": 0.04, "a": 0.006}, "volume_above_measured_percent": 0.2, "vCPU_hours": 0.077, "longest_run": "Our DFT code, r²SCAN+rVV10 single point (6 atoms, 1,024 k-points): 13 s on 4 vCPUs (Intel Xeon)"}, {"method": "SCAN", "program": "VASP 6.6.1", "values": {"volume": 17.02, "a": 7.42}, "minus_measured": {"volume": -0.04, "a": -0.005}, "volume_above_measured_percent": -0.2}], "hybrid functionals": [{"method": "B3LYP", "program": "our DFT code", "values": {"volume": 17.91, "a": 7.547}, "minus_measured": {"volume": 0.85, "a": 0.122}, "volume_above_measured_percent": 5.0, "vCPU_hours": 0.7, "longest_run": "Our DFT code, B3LYP relaxation (6 atoms, 5×5×5 k-mesh, 5 steps): 63 s on 16 vCPUs (AMD EPYC)"}, {"method": "HSE06", "program": "our DFT code", "values": {"volume": 17.16, "a": 7.44}, "minus_measured": {"volume": 0.1, "a": 0.015}, "volume_above_measured_percent": 0.6, "vCPU_hours": 0.71, "longest_run": "Our DFT code, HSE06 relaxation (6 atoms, 5×5×5 k-mesh, 4 steps): 58 s on 16 vCPUs (AMD EPYC)"}, {"method": "HSE06+D3", "program": "our DFT code", "values": {"volume": 16.43, "a": 7.333}, "minus_measured": {"volume": -0.63, "a": -0.092}, "volume_above_measured_percent": -3.7, "vCPU_hours": 0.67, "longest_run": "Our DFT code, HSE06+D3 relaxation (6 atoms, 5×5×5 k-mesh, 5 steps): 65 s on 16 vCPUs (AMD EPYC)"}, {"method": "HSEsol", "program": "our DFT code", "values": {"volume": 16.69, "a": 7.372}, "minus_measured": {"volume": -0.37, "a": -0.053}, "volume_above_measured_percent": -2.1, "vCPU_hours": 0.83, "longest_run": "Our DFT code, HSEsol relaxation (6 atoms, 5×5×5 k-mesh, 5 steps): 91 s on 16 vCPUs (Intel Xeon)"}, {"method": "PBE0", "program": "our DFT code", "values": {"volume": 17.18, "a": 7.442}, "minus_measured": {"volume": 0.12, "a": 0.017}, "volume_above_measured_percent": 0.7, "vCPU_hours": 0.96, "longest_run": "Our DFT code, PBE0 single point (6 atoms, 5×5×5 k-mesh, spin-polarised): 67 s on 16 vCPUs (AMD EPYC)"}, {"method": "r²SCAN0", "program": "our DFT code", "values": {"volume": 16.94, "a": 7.408}, "minus_measured": {"volume": -0.12, "a": -0.017}, "volume_above_measured_percent": -0.7, "vCPU_hours": 1.1, "longest_run": "Our DFT code, r²SCAN0 relaxation (6 atoms, 5×5×5 k-mesh, 5 steps): 2.1 min on 16 vCPUs (AMD EPYC)"}, {"method": "r²SCANh", "program": "our DFT code", "values": {"volume": 17.14, "a": 7.437}, "minus_measured": {"volume": 0.08, "a": 0.012}, "volume_above_measured_percent": 0.5, "vCPU_hours": 1.0, "longest_run": "Our DFT code, r²SCANh single point (6 atoms, 5×5×5 k-mesh, spin-polarised): 70 s on 16 vCPUs (AMD EPYC)"}]}, "without_a_value": [{"methods": ["HSE06 in VASP"], "why": "Our set-up doesn't run it."}, {"methods": ["r²SCAN in ABINIT"], "why": "Our set-up doesn't run it."}, {"methods": ["r²SCAN-L in VASP"], "why": "Our set-up doesn't run it."}]}